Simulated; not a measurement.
{"formula": "CuRh2S4", "space_group": "Fd-3m", "property": "cell", "units": {"volume": "Å³ per atom", "a": "Å"}, "notes": ["The measured volume is a single paper's, mostly at room temperature, and other papers' can differ from it by 1 or 2%.", "A calculated cell leaves out zero-point and thermal expansion, unless its method names them.", "The starting structure is a measured one from the Crystallography Open Database, with 14 atoms in the primitive cell.", "Each ground state has the lowest of a few collinear magnetic orders, which needn't be the real crystal's.", "A method without structure_from relaxed the crystal itself. Its time sums all of its runs on this crystal, with any search of magnetic orders. A method with structure_from starts from that ground state, whose runs its time leaves out, and so does one with relaxed_again_from, which then relaxes the crystal by its own method. Runs on elements and free atoms, which many crystals share, are mostly left out too. Machines differ, so like runs' times can differ severalfold. K-points are counted before symmetry."], "measured": [{"quantity": "volume", "value": 16.76, "conditions": "at an unlisted temperature", "source": "Riedel et al., Journal of Solid State Chemistry, 1981; COD 9012150"}, {"quantity": "a", "value": 9.791, "conditions": "at an unlisted temperature", "source": "Riedel et al., Journal of Solid State Chemistry, 1981; COD 9012150"}], "calculated": {"the local density approximation": [{"method": "LDA", "program": "our DFT code", "values": {"volume": 15.99, "a": 9.639}, "minus_measured": {"volume": -0.77, "a": -0.152}, "volume_above_measured_percent": -4.6, "magnetic_order": "none", "vCPU_hours": 0.36, "longest_run": "Our DFT code, LDA single point (28 atoms, 108 k-points, spin-polarised, light settings): 31 s on 16 vCPUs (AMD EPYC)"}], "GGAs": [{"method": "AM05", "program": "VASP 6.6.1", "values": {"volume": 16.42, "a": 9.725}, "minus_measured": {"volume": -0.34, "a": -0.066}, "volume_above_measured_percent": -2.0, "magnetic_order": "none"}, {"method": "BLYP", "program": "our DFT code", "values": {"volume": 18.27, "a": 10.077}, "minus_measured": {"volume": 1.51, "a": 0.286}, "volume_above_measured_percent": 9.0, "magnetic_order": "none", "vCPU_hours": 0.35, "longest_run": "Our DFT code, BLYP single point (28 atoms, 64 k-points, spin-polarised, light settings): 54 s on 4 vCPUs (AMD EPYC)"}, {"method": "PBE", "program": "our DFT code", "values": {"volume": 17.14, "a": 9.865}, "minus_measured": {"volume": 0.38, "a": 0.074}, "volume_above_measured_percent": 2.3, "magnetic_order": "none", "vCPU_hours": 0.14, "longest_run": "Our DFT code, PBE single point (28 atoms, 64 k-points, spin-polarised, light settings): 25 s on 4 vCPUs (AMD EPYC)"}, {"method": "PBEsol", "program": "our DFT code", "values": {"volume": 16.39, "a": 9.718}, "minus_measured": {"volume": -0.37, "a": -0.073}, "volume_above_measured_percent": -2.2, "magnetic_order": "none", "vCPU_hours": 0.06, "longest_run": "Our DFT code, PBEsol single point with band energies (14 atoms, 6×6×6 k-mesh, bands at 45 k-points): 12 s on 4 vCPUs (AMD EPYC)"}, {"method": "revPBE", "program": "our DFT code", "values": {"volume": 17.49, "a": 9.932}, "minus_measured": {"volume": 0.73, "a": 0.141}, "volume_above_measured_percent": 4.4, "magnetic_order": "none", "vCPU_hours": 0.28, "longest_run": "Our DFT code, revPBE single point (28 atoms, 64 k-points, spin-polarised, light settings): 52 s on 4 vCPUs (AMD EPYC)"}, {"method": "RPBE", "program": "our DFT code", "values": {"volume": 17.64, "a": 9.959}, "minus_measured": {"volume": 0.88, "a": 0.168}, "volume_above_measured_percent": 5.2, "magnetic_order": "none", "vCPU_hours": 0.42, "longest_run": "Our DFT code, RPBE single point (28 atoms, 64 k-points, spin-polarised, light settings): 54 s on 4 vCPUs (AMD EPYC)"}], "GGAs with dispersion forces": [{"method": "BEEF-vdW", "program": "VASP 6.6.1", "values": {"volume": 17.49, "a": 9.931}, "minus_measured": {"volume": 0.73, "a": 0.14}, "volume_above_measured_percent": 4.4, "magnetic_order": "none"}, {"method": "optB86b-vdW", "program": "VASP 6.6.1", "values": {"volume": 16.86, "a": 9.81}, "minus_measured": {"volume": 0.1, "a": 0.019}, "volume_above_measured_percent": 0.6, "magnetic_order": "none"}, {"method": "optB88-vdW", "program": "VASP 6.6.1", "values": {"volume": 17.23, "a": 9.882}, "minus_measured": {"volume": 0.47, "a": 0.091}, "volume_above_measured_percent": 2.8, "magnetic_order": "none"}, {"method": "PBE+D3", "program": "our DFT code", "values": {"volume": 16.55, "a": 9.749}, "minus_measured": {"volume": -0.21, "a": -0.042}, "volume_above_measured_percent": -1.3, "magnetic_order": "none", "vCPU_hours": 0.059, "longest_run": "Our DFT code, PBE+D3 single point with band energies (14 atoms, 6×6×6 k-mesh, bands at 45 k-points): 12 s on 4 vCPUs (AMD EPYC)"}, {"method": "rev-vdW-DF2", "program": "VASP 6.6.1", "values": {"volume": 16.91, "a": 9.819}, "minus_measured": {"volume": 0.15, "a": 0.028}, "volume_above_measured_percent": 0.9, "magnetic_order": "none"}, {"method": "revPBE+D3", "program": "our DFT code", "values": {"volume": 16.28, "a": 9.696}, "minus_measured": {"volume": -0.48, "a": -0.095}, "volume_above_measured_percent": -2.9, "magnetic_order": "none", "vCPU_hours": 0.07, "longest_run": "Our DFT code, revPBE+D3 relaxation (14 atoms, 6×6×6 k-mesh, 5 steps): 14 s on 4 vCPUs (AMD EPYC)"}, {"method": "rVV10", "program": "VASP 6.6.1", "values": {"volume": 17.57, "a": 9.946}, "minus_measured": {"volume": 0.81, "a": 0.155}, "volume_above_measured_percent": 4.8, "magnetic_order": "none"}, {"method": "vdW-DF-cx", "program": "VASP 6.6.1", "values": {"volume": 16.6, "a": 9.759}, "minus_measured": {"volume": -0.16, "a": -0.032}, "volume_above_measured_percent": -1.0, "magnetic_order": "none"}, {"method": "vdW-DF2", "program": "VASP 6.6.1", "values": {"volume": 18.85, "a": 10.182}, "minus_measured": {"volume": 2.09, "a": 0.391}, "volume_above_measured_percent": 12.5, "magnetic_order": "none"}, {"method": "vdW-DF3-opt2", "program": "VASP 6.6.1", "values": {"volume": 16.83, "a": 9.805}, "minus_measured": {"volume": 0.07, "a": 0.014}, "volume_above_measured_percent": 0.4, "magnetic_order": "none"}], "meta-GGAs": [{"method": "LAK", "program": "VASP 6.6.1", "values": {"volume": 17.75, "a": 9.98}, "minus_measured": {"volume": 0.99, "a": 0.189}, "volume_above_measured_percent": 5.9, "magnetic_order": "none"}, {"method": "MS2", "program": "VASP 6.6.1", "values": {"volume": 16.89, "a": 9.816}, "minus_measured": {"volume": 0.13, "a": 0.025}, "volume_above_measured_percent": 0.8, "magnetic_order": "none"}, {"method": "OFR2", "program": "VASP 6.6.1", "values": {"volume": 16.64, "a": 9.767}, "minus_measured": {"volume": -0.12, "a": -0.024}, "volume_above_measured_percent": -0.7, "magnetic_order": "none"}, {"method": "revTPSS", "program": "VASP 6.6.1", "values": {"volume": 16.77, "a": 9.792}, "minus_measured": {"volume": 0.01, "a": 0.001}, "volume_above_measured_percent": 0.0, "magnetic_order": "none"}, {"method": "r²SCAN", "program": "our DFT code", "values": {"volume": 16.83, "a": 9.804}, "minus_measured": {"volume": 0.07, "a": 0.013}, "volume_above_measured_percent": 0.4, "magnetic_order": "none", "vCPU_hours": 0.23, "H100_GPU_hours": 0.00084, "longest_run": "Our DFT code, r²SCAN relaxation (14 atoms, 6×6×6 k-mesh, 4 steps): 22 s on 4 vCPUs (Intel Xeon Platinum 8259CL)"}, {"method": "r²SCAN", "program": "VASP 6.6.1", "values": {"volume": 16.84, "a": 9.806}, "minus_measured": {"volume": 0.08, "a": 0.015}, "volume_above_measured_percent": 0.5, "magnetic_order": "none"}, {"method": "r²SCAN+D3", "program": "our DFT code", "values": {"volume": 16.57, "a": 9.753}, "minus_measured": {"volume": -0.19, "a": -0.038}, "volume_above_measured_percent": -1.2, "magnetic_order": "none", "vCPU_hours": 0.23, "longest_run": "Our DFT code, r²SCAN+D3 single point (14 atoms, 4×4×4 k-mesh, spin-polarised): 13 s on 4 vCPUs (AMD EPYC)"}, {"method": "r²SCAN+D4", "program": "our DFT code", "values": {"volume": 16.62, "a": 9.764}, "minus_measured": {"volume": -0.14, "a": -0.027}, "volume_above_measured_percent": -0.8, "magnetic_order": "none", "vCPU_hours": 0.28, "longest_run": "Our DFT code, r²SCAN+D4 single point (28 atoms, 108 k-points, spin-polarised, light settings): 22 s on 16 vCPUs (Intel Xeon)"}, {"method": "r²SCAN+rVV10", "program": "our DFT code", "values": {"volume": 16.64, "a": 9.767}, "minus_measured": {"volume": -0.12, "a": -0.024}, "volume_above_measured_percent": -0.7, "magnetic_order": "none", "vCPU_hours": 0.33, "longest_run": "Our DFT code, r²SCAN+rVV10 single point (28 atoms, 108 k-points, spin-polarised, light settings): 19 s on 16 vCPUs (AMD EPYC)"}, {"method": "SCAN", "program": "VASP 6.6.1", "values": {"volume": 16.74, "a": 9.787}, "minus_measured": {"volume": -0.02, "a": -0.004}, "volume_above_measured_percent": -0.1, "magnetic_order": "none"}], "hybrid functionals": [{"method": "B3LYP", "program": "our DFT code", "values": {"volume": 17.74, "a": 9.978}, "minus_measured": {"volume": 0.98, "a": 0.187}, "volume_above_measured_percent": 5.8, "magnetic_order": "none", "vCPU_hours": 3.0, "H100_GPU_hours": 0.00084, "longest_run": "Our DFT code, B3LYP relaxation (14 atoms, 4×4×4 k-mesh, 5 steps): 4.2 min on 16 vCPUs (Intel Xeon)"}, {"method": "HSE06", "program": "our DFT code", "values": {"volume": 16.79, "a": 9.796}, "minus_measured": {"volume": 0.03, "a": 0.005}, "volume_above_measured_percent": 0.2, "magnetic_order": "ferromagnetic, too faint to trust", "vCPU_hours": 3.7, "H100_GPU_hours": 0.00084, "longest_run": "Our DFT code, HSE06 relaxation (14 atoms, 4×4×4 k-mesh, spin-polarised, 4 steps): 4.6 min on 16 vCPUs (Intel Xeon 6975P-C)"}, {"method": "HSE06+D3", "program": "our DFT code", "values": {"volume": 16.18, "a": 9.677}, "minus_measured": {"volume": -0.58, "a": -0.114}, "volume_above_measured_percent": -3.5, "magnetic_order": "ferromagnetic, too faint to trust", "vCPU_hours": 3.7, "longest_run": "Our DFT code, HSE06+D3 relaxation (14 atoms, 4×4×4 k-mesh, spin-polarised, 4 steps): 5.0 min on 16 vCPUs (AMD EPYC)"}, {"method": "HSEsol", "program": "our DFT code", "values": {"volume": 16.33, "a": 9.706}, "minus_measured": {"volume": -0.43, "a": -0.085}, "volume_above_measured_percent": -2.6, "magnetic_order": "ferromagnetic, too faint to trust", "vCPU_hours": 3.9, "H100_GPU_hours": 0.00084, "longest_run": "Our DFT code, HSEsol single point (14 atoms, 4×4×4 k-mesh, spin-polarised): 3.4 min on 16 vCPUs (AMD EPYC)"}, {"method": "PBE0", "program": "our DFT code", "values": {"volume": 16.79, "a": 9.796}, "minus_measured": {"volume": 0.03, "a": 0.005}, "volume_above_measured_percent": 0.2, "magnetic_order": "none", "vCPU_hours": 3.2, "H100_GPU_hours": 0.00084, "longest_run": "Our DFT code, PBE0 single point (14 atoms, 4×4×4 k-mesh, spin-polarised): 4.2 min on 16 vCPUs (Intel Xeon)"}, {"method": "r²SCAN0", "program": "our DFT code", "values": {"volume": 16.65, "a": 9.769}, "minus_measured": {"volume": -0.11, "a": -0.022}, "volume_above_measured_percent": -0.7, "magnetic_order": "none", "vCPU_hours": 2.7, "H100_GPU_hours": 0.00084, "longest_run": "Our DFT code, r²SCAN0 single point (14 atoms, 4×4×4 k-mesh, spin-polarised): 2.4 min on 16 vCPUs (AMD EPYC)"}, {"method": "r²SCANh", "program": "our DFT code", "values": {"volume": 16.74, "a": 9.786}, "minus_measured": {"volume": -0.02, "a": -0.005}, "volume_above_measured_percent": -0.1, "magnetic_order": "ferromagnetic, too faint to trust", "vCPU_hours": 4.6, "H100_GPU_hours": 0.00084, "longest_run": "Our DFT code, r²SCANh relaxation (14 atoms, 4×4×4 k-mesh, spin-polarised, 3 steps): 5.8 min on 16 vCPUs (AMD EPYC)"}]}}